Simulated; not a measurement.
{"formula": "Sn2P2Se6", "space_group": "P2_1/c", "property": "cell", "units": {"volume": "Å³ per atom", "a": "Å", "b": "Å", "c": "Å", "β": "degrees"}, "notes": ["The measured volume is a single paper's, mostly at room temperature, and other papers' can differ from it by 1 or 2%.", "A calculated cell leaves out zero-point and thermal expansion, unless its method names them.", "The starting structure is a measured one from the Crystallography Open Database, with 20 atoms in the primitive cell.", "The measured cell has been carried to the calculated one's setting, which needn't be its paper's.", "A method without structure_from relaxed the crystal itself. Its time sums all of its runs on this crystal, with any search of magnetic orders. A method with structure_from starts from that ground state, whose runs its time leaves out, and so does one with relaxed_again_from, which then relaxes the crystal by its own method. Runs on elements and free atoms, which many crystals share, are mostly left out too. Machines differ, so like runs' times can differ severalfold. K-points are counted before symmetry."], "caution": "Some of these results are doubtful; see the notes after them.", "measured": [{"quantity": "volume", "value": 25.23, "conditions": "at an unlisted temperature", "source": "Soviet Physics, Crystallography 33, 761, 1988; COD 1540830"}, {"quantity": "a", "value": 6.81, "conditions": "at an unlisted temperature", "source": "Soviet Physics, Crystallography 33, 761, 1988; COD 1540830"}, {"quantity": "b", "value": 7.679, "conditions": "at an unlisted temperature", "source": "Soviet Physics, Crystallography 33, 761, 1988; COD 1540830"}, {"quantity": "c", "value": 11.706, "conditions": "at an unlisted temperature", "source": "Soviet Physics, Crystallography 33, 761, 1988; COD 1540830"}, {"quantity": "β", "value": 124.47, "conditions": "at an unlisted temperature", "source": "Soviet Physics, Crystallography 33, 761, 1988; COD 1540830"}], "calculated": {"the local density approximation": [{"method": "LDA", "program": "our DFT code", "values": {"volume": 23.68, "a": 6.738, "b": 7.542, "c": 11.348, "β": 124.8}, "minus_measured": {"volume": -1.55, "a": -0.072, "b": -0.137, "c": -0.358, "β": 0.33}, "volume_above_measured_percent": -6.2, "vCPU_hours": 0.51, "longest_run": "Our DFT code, LDA single point (20 atoms, 24 k-points, spin-polarised): 27 s on 4 vCPUs (AMD EPYC)"}], "GGAs": [{"method": "AM05", "program": "VASP 6.6.1", "values": {"volume": 25.44, "a": 6.802, "b": 7.741, "c": 11.765, "β": 124.78}, "minus_measured": {"volume": 0.21, "a": -0.008, "b": 0.062, "c": 0.059, "β": 0.31}, "volume_above_measured_percent": 0.8}, {"method": "BLYP", "program": "our DFT code", "caution": "Some of these results are doubtful; see the notes after them.", "values": {"volume": 32.05}, "minus_measured": {"volume": 6.82}, "volume_above_measured_percent": 27.0, "vCPU_hours": 1.4, "longest_run": "Our DFT code, BLYP relaxation, unconverged (20 atoms, 24 k-points, 30 steps): 3.2 min on 16 vCPUs (AMD EPYC)"}, {"method": "PBE", "program": "VASP 6.6.1", "values": {"volume": 27.22, "a": 6.959, "b": 7.875, "c": 12.017, "β": 124.26}, "minus_measured": {"volume": 1.99, "a": 0.149, "b": 0.196, "c": 0.311, "β": -0.21}, "volume_above_measured_percent": 7.9}, {"method": "PBE", "program": "our DFT code", "values": {"volume": 27.24, "a": 6.964, "b": 7.872, "c": 12.03, "β": 124.28}, "minus_measured": {"volume": 2.01, "a": 0.154, "b": 0.193, "c": 0.324, "β": -0.19}, "volume_above_measured_percent": 8.0, "vCPU_hours": 0.57, "longest_run": "Our DFT code, PBE relaxation (20 atoms, 12 k-points, 10 steps): 30 s on 4 vCPUs (AMD EPYC)"}, {"method": "PBEsol", "program": "our DFT code", "values": {"volume": 24.6, "a": 6.841, "b": 7.631, "c": 11.494, "β": 124.91}, "minus_measured": {"volume": -0.63, "a": 0.031, "b": -0.048, "c": -0.212, "β": 0.44}, "volume_above_measured_percent": -2.5, "vCPU_hours": 0.5, "longest_run": "Our DFT code, PBEsol relaxation (20 atoms, 24 k-points, 14 steps): 29 s on 16 vCPUs (Intel Xeon)"}, {"method": "PBEsol", "program": "VASP 6.6.1", "values": {"volume": 24.6, "a": 6.838, "b": 7.633, "c": 11.499, "β": 124.95}, "minus_measured": {"volume": -0.63, "a": 0.028, "b": -0.046, "c": -0.207, "β": 0.48}, "volume_above_measured_percent": -2.5}, {"method": "revPBE", "program": "our DFT code", "caution": "Some of these results are doubtful; see the notes after them.", "values": {"volume": 29.78, "a": 7.022, "b": 8.133, "c": 12.399, "β": 122.75}, "minus_measured": {"volume": 4.55, "a": 0.212, "b": 0.454, "c": 0.693, "β": -1.72}, "volume_above_measured_percent": 18.0, "vCPU_hours": 0.94, "longest_run": "Our DFT code, revPBE relaxation (20 atoms, 24 k-points, 27 steps): 62 s on 16 vCPUs (Intel Xeon)"}, {"method": "RPBE", "program": "our DFT code", "caution": "Some of these results are doubtful; see the notes after them.", "values": {"volume": 46.36}, "minus_measured": {"volume": 21.13}, "volume_above_measured_percent": 83.7, "vCPU_hours": 0.9, "longest_run": "Our DFT code, RPBE relaxation (20 atoms, 12 k-points, 21 steps): 72 s on 4 vCPUs (AMD EPYC)"}], "GGAs with dispersion forces": [{"method": "BEEF-vdW", "program": "VASP 6.6.1", "values": {"volume": 28.03, "a": 7.021, "b": 7.91, "c": 12.179, "β": 124}, "minus_measured": {"volume": 2.8, "a": 0.211, "b": 0.231, "c": 0.473, "β": -0.47}, "volume_above_measured_percent": 11.1}, {"method": "optB86b-vdW", "program": "VASP 6.6.1", "values": {"volume": 25.39, "a": 6.916, "b": 7.666, "c": 11.643, "β": 124.64}, "minus_measured": {"volume": 0.16, "a": 0.106, "b": -0.013, "c": -0.063, "β": 0.17}, "volume_above_measured_percent": 0.6}, {"method": "optB88-vdW", "program": "VASP 6.6.1", "values": {"volume": 26.22, "a": 6.969, "b": 7.661, "c": 11.92, "β": 124.52}, "minus_measured": {"volume": 0.99, "a": 0.159, "b": -0.018, "c": 0.214, "β": 0.05}, "volume_above_measured_percent": 3.9}, {"method": "PBE+D3", "program": "our DFT code", "values": {"volume": 24.59, "a": 6.816, "b": 7.588, "c": 11.555, "β": 124.62}, "minus_measured": {"volume": -0.64, "a": 0.006, "b": -0.091, "c": -0.151, "β": 0.15}, "volume_above_measured_percent": -2.6, "vCPU_hours": 0.41, "longest_run": "Our DFT code, PBE+D3 single point (20 atoms, 24 k-points, spin-polarised): 28 s on 4 vCPUs (AMD EPYC)"}, {"method": "rev-vdW-DF2", "program": "VASP 6.6.1", "values": {"volume": 25.31, "a": 6.907, "b": 7.632, "c": 11.678, "β": 124.69}, "minus_measured": {"volume": 0.08, "a": 0.097, "b": -0.047, "c": -0.028, "β": 0.22}, "volume_above_measured_percent": 0.3}, {"method": "revPBE+D3", "program": "our DFT code", "values": {"volume": 23.9, "a": 6.726, "b": 7.522, "c": 11.455, "β": 124.41}, "minus_measured": {"volume": -1.33, "a": -0.084, "b": -0.157, "c": -0.251, "β": -0.06}, "volume_above_measured_percent": -5.3, "vCPU_hours": 0.48, "longest_run": "Our DFT code, revPBE+D3 single point (20 atoms, 24 k-points, spin-polarised): 44 s on 4 vCPUs (AMD EPYC)"}, {"method": "rVV10", "program": "VASP 6.6.1", "values": {"volume": 26.66, "a": 7.044, "b": 7.664, "c": 11.994, "β": 124.57}, "minus_measured": {"volume": 1.43, "a": 0.234, "b": -0.015, "c": 0.288, "β": 0.1}, "volume_above_measured_percent": 5.6}, {"method": "vdW-DF-cx", "program": "VASP 6.6.1", "values": {"volume": 24.69, "a": 6.831, "b": 7.617, "c": 11.532, "β": 124.63}, "minus_measured": {"volume": -0.54, "a": 0.021, "b": -0.062, "c": -0.174, "β": 0.16}, "volume_above_measured_percent": -2.2}, {"method": "vdW-DF2", "program": "VASP 6.6.1", "caution": "Some of these results are doubtful; see the notes after them.", "values": {"volume": 29.88, "a": 7.295, "b": 7.893, "c": 12.536, "β": 124.13}, "minus_measured": {"volume": 4.65, "a": 0.485, "b": 0.214, "c": 0.83, "β": -0.34}, "volume_above_measured_percent": 18.4}, {"method": "vdW-DF3-opt2", "program": "VASP 6.6.1", "values": {"volume": 25.24, "a": 6.909, "b": 7.641, "c": 11.62, "β": 124.61}, "minus_measured": {"volume": 0.01, "a": 0.099, "b": -0.038, "c": -0.086, "β": 0.14}, "volume_above_measured_percent": 0.0}], "meta-GGAs": [{"method": "LAK", "program": "VASP 6.6.1", "caution": "Some of these results are doubtful; see the notes after them.", "values": {"volume": 29.2, "a": 7.047, "b": 8.018, "c": 12.477, "β": 124.06}, "minus_measured": {"volume": 3.97, "a": 0.237, "b": 0.339, "c": 0.771, "β": -0.41}, "volume_above_measured_percent": 15.7}, {"method": "MS2", "program": "VASP 6.6.1", "values": {"volume": 26.07, "a": 6.888, "b": 7.832, "c": 11.785, "β": 124.92}, "minus_measured": {"volume": 0.84, "a": 0.078, "b": 0.153, "c": 0.079, "β": 0.45}, "volume_above_measured_percent": 3.3}, {"method": "OFR2", "program": "VASP 6.6.1", "values": {"volume": 25.31, "a": 6.807, "b": 7.65, "c": 11.811, "β": 124.6}, "minus_measured": {"volume": 0.08, "a": -0.003, "b": -0.029, "c": 0.105, "β": 0.13}, "volume_above_measured_percent": 0.3}, {"method": "r²SCAN", "program": "our DFT code", "values": {"volume": 27.0, "a": 6.903, "b": 7.836, "c": 12.058, "β": 124.13}, "minus_measured": {"volume": 1.77, "a": 0.093, "b": 0.157, "c": 0.352, "β": -0.34}, "volume_above_measured_percent": 7.0, "vCPU_hours": 0.82, "longest_run": "Our DFT code, r²SCAN relaxation (20 atoms, 24 k-points, 9 steps): 51 s on 16 vCPUs (AMD EPYC)"}, {"method": "r²SCAN", "program": "VASP 6.6.1", "values": {"volume": 26.96, "a": 6.892, "b": 7.844, "c": 12.058, "β": 124.21}, "minus_measured": {"volume": 1.73, "a": 0.082, "b": 0.165, "c": 0.352, "β": -0.26}, "volume_above_measured_percent": 6.8}, {"method": "r²SCAN", "program": "ABINIT 10.8.3", "values": {"volume": 26.95, "a": 6.893, "b": 7.86, "c": 12.044, "β": 124.32}, "minus_measured": {"volume": 1.72, "a": 0.083, "b": 0.181, "c": 0.338, "β": -0.15}, "volume_above_measured_percent": 6.8}, {"method": "r²SCAN+D3", "program": "our DFT code", "values": {"volume": 25.85, "a": 6.85, "b": 7.678, "c": 11.902, "β": 124.34}, "minus_measured": {"volume": 0.62, "a": 0.04, "b": -0.001, "c": 0.196, "β": -0.13}, "volume_above_measured_percent": 2.4, "vCPU_hours": 0.61, "longest_run": "Our DFT code, r²SCAN+D3 single point (20 atoms, 24 k-points, spin-polarised): 47 s on 4 vCPUs (AMD EPYC)"}, {"method": "r²SCAN+D4", "program": "our DFT code", "values": {"volume": 26.41, "a": 6.887, "b": 7.743, "c": 11.995, "β": 124.33}, "minus_measured": {"volume": 1.18, "a": 0.077, "b": 0.064, "c": 0.289, "β": -0.14}, "volume_above_measured_percent": 4.7, "vCPU_hours": 0.66, "longest_run": "Our DFT code, r²SCAN+D4 single point (20 atoms, 24 k-points, spin-polarised): 48 s on 4 vCPUs (AMD EPYC)"}, {"method": "r²SCAN+rVV10", "program": "our DFT code", "values": {"volume": 25.84, "a": 6.852, "b": 7.673, "c": 11.909, "β": 124.36}, "minus_measured": {"volume": 0.61, "a": 0.042, "b": -0.006, "c": 0.203, "β": -0.11}, "volume_above_measured_percent": 2.4, "vCPU_hours": 0.58, "longest_run": "Our DFT code, r²SCAN+rVV10 relaxation (20 atoms, 24 k-points, 14 steps): 29 s on 16 vCPUs (AMD EPYC)"}, {"method": "SCAN", "program": "VASP 6.6.1", "values": {"volume": 26.83, "a": 6.884, "b": 7.831, "c": 12.068, "β": 124.42}, "minus_measured": {"volume": 1.6, "a": 0.074, "b": 0.152, "c": 0.362, "β": -0.05}, "volume_above_measured_percent": 6.3}], "hybrid functionals": [{"method": "B3LYP", "program": "our DFT code", "caution": "Some of these results are doubtful; see the notes after them.", "values": {"volume": 30.81, "a": 7.08, "b": 8.421, "c": 12.487, "β": 124.13}, "minus_measured": {"volume": 5.58, "a": 0.27, "b": 0.742, "c": 0.781, "β": -0.34}, "volume_above_measured_percent": 22.1, "vCPU_hours": 2.2, "longest_run": "Our DFT code, B3LYP relaxation (20 atoms, 12 k-points, 10 steps): 3.0 min on 16 vCPUs (Intel Xeon)"}, {"method": "HSE06", "program": "our DFT code", "values": {"volume": 27.06, "a": 6.872, "b": 7.97, "c": 11.973, "β": 124.4}, "minus_measured": {"volume": 1.83, "a": 0.062, "b": 0.291, "c": 0.267, "β": -0.07}, "volume_above_measured_percent": 7.2, "vCPU_hours": 2.0, "longest_run": "Our DFT code, HSE06 relaxation (20 atoms, 12 k-points, 8 steps): 2.1 min on 16 vCPUs (AMD EPYC)"}, {"method": "HSE06", "program": "VASP 6.6.1", "values": {"volume": 27.0, "a": 6.884, "b": 7.952, "c": 11.949, "β": 124.36}, "minus_measured": {"volume": 1.77, "a": 0.074, "b": 0.273, "c": 0.243, "β": -0.11}, "volume_above_measured_percent": 7.0}, {"method": "HSE06+D3", "program": "our DFT code", "values": {"volume": 23.97, "a": 6.699, "b": 7.565, "c": 11.499, "β": 124.63}, "minus_measured": {"volume": -1.26, "a": -0.111, "b": -0.114, "c": -0.207, "β": 0.16}, "volume_above_measured_percent": -5.0, "vCPU_hours": 1.8, "longest_run": "Our DFT code, HSE06+D3 relaxation (20 atoms, 12 k-points, 10 steps): 2.6 min on 16 vCPUs (AMD EPYC)"}, {"method": "HSEsol", "program": "our DFT code", "values": {"volume": 25.22, "a": 6.766, "b": 7.732, "c": 11.732, "β": 124.73}, "minus_measured": {"volume": -0.01, "a": -0.044, "b": 0.053, "c": 0.026, "β": 0.26}, "volume_above_measured_percent": 0.0, "vCPU_hours": 7.6, "longest_run": "Our DFT code, HSEsol relaxation (20 atoms, 12 k-points, 9 steps): 19 min on 16 vCPUs (Intel Xeon)"}, {"method": "PBE0", "program": "our DFT code", "values": {"volume": 27.04, "a": 6.868, "b": 7.967, "c": 11.973, "β": 124.36}, "minus_measured": {"volume": 1.81, "a": 0.058, "b": 0.288, "c": 0.267, "β": -0.11}, "volume_above_measured_percent": 7.2, "vCPU_hours": 2.0, "longest_run": "Our DFT code, PBE0 relaxation (20 atoms, 12 k-points, 9 steps): 3.1 min on 16 vCPUs (Intel Xeon)"}, {"method": "r²SCAN0", "program": "our DFT code", "values": {"volume": 27.09, "a": 6.855, "b": 7.947, "c": 12.037, "β": 124.29}, "minus_measured": {"volume": 1.86, "a": 0.045, "b": 0.268, "c": 0.331, "β": -0.18}, "volume_above_measured_percent": 7.3, "vCPU_hours": 2.6, "longest_run": "Our DFT code, r²SCAN0 single point with band energies (20 atoms, 24 k-points, bands at 6 k-points): 2.4 min on 32 vCPUs (Intel Xeon)"}, {"method": "r²SCANh", "program": "our DFT code", "values": {"volume": 27.05, "a": 6.877, "b": 7.889, "c": 12.06, "β": 124.22}, "minus_measured": {"volume": 1.82, "a": 0.067, "b": 0.21, "c": 0.354, "β": -0.25}, "volume_above_measured_percent": 7.2, "vCPU_hours": 1.6, "longest_run": "Our DFT code, r²SCANh relaxation (20 atoms, 12 k-points, 8 steps): 2.1 min on 16 vCPUs (Intel Xeon)"}]}, "without_a_value": [{"methods": ["revTPSS in VASP"], "why": "Our set-up doesn't run it."}, {"methods": ["r²SCAN-L in VASP"], "why": "Our set-up doesn't run it."}], "notes_on_the_results": {"notes_on_several_methods": [{"methods": ["BLYP", "revPBE", "RPBE", "vdW-DF2", "LAK", "r²SCAN in our DFT code", "B3LYP"], "note": "Its relaxation moved far from the starting structure, so its bonding may differ from the real crystal's."}]}}